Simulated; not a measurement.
{"formula": "CePO4", "space_group": "P2_1/c", "property": "heat capacity and entropy", "units": {"heat capacity": "J/(K·mol of atoms)"}, "notes": ["A measured heat capacity is at constant pressure, and so tends to lie above one at constant volume. It also includes any share of the spins and of the conduction electrons.", "The starting structure is a measured one from the Crystallography Open Database, with 24 atoms in the primitive cell.", "The ground states with a U are in r²SCAN+U (U = 1 eV on Ce).", "Each ground state has the lowest of a few collinear magnetic orders, which needn't be the real crystal's.", "A method without structure_from relaxed the crystal itself. Its time sums all of its runs on this crystal, with any search of magnetic orders. A method with structure_from starts from that ground state, whose runs its time leaves out, and so does one with relaxed_again_from, which then relaxes the crystal by its own method. Runs on elements and free atoms, which many crystals share, are mostly left out too. Machines differ, so like runs' times can differ severalfold. K-points are counted before symmetry."], "measured": [{"quantity": "heat capacity", "value": 17.73, "conditions": "at 298 K", "source": "quoted by Chong et al., RSC Advances, 2024"}], "calculated": {"learned potentials": [{"method": "PET-OMat, quasi-harmonic to first order, at constant pressure, on a structure that the potential relaxed and DFT didn't, at 300 K", "program": "the learned potential PET-OMat", "relaxed_again_from": "r²SCAN+U", "calculation": "quasi-harmonic phonons in a learned potential", "values": {"heat capacity": 17.6}, "minus_measured": {"heat capacity": -0.1}, "vCPU_hours": 0.16, "longest_run": "The learned potential PET-OMat, relaxation, and quasi-harmonic phonons in supercells (24-atom unit cell): 2.2 min on 4 vCPUs (AMD EPYC)"}], "functionals with a Hubbard U": [{"method": "r²SCAN+U, quasi-harmonic to first order, at constant pressure, with the electrons' part, if any, at 300 K", "program": "The DFT code; the learned potential PET-OMat", "structure_from": "r²SCAN+U", "calculation": "quasi-harmonic phonons", "magnetic_order_of_its_ground_state": "ferromagnetic, undecided", "notes": ["Learned potentials only chose its wavevectors and screened its stability."], "values": {"heat capacity": 17.1}, "minus_measured": {"heat capacity": -0.6}, "vCPU_hours": 414, "longest_run": "r²SCAN+U single point (48 atoms, 48 k-points, spin-polarised): 19 min on 16 vCPUs (Intel Xeon)"}]}, "without_a_value": [{"methods": ["quasi-harmonic phonons (functional: PBEsol)"], "why": "It ran, and gave no value of this that we count. Its report says: The expansion isn't settled, since in at least one of its runs a moment ended 1.9 μB from its value in the relaxed crystal, because either the moments are delicate or that run settled in another magnetic state."}, {"methods": ["quasi-harmonic phonons in a learned potential (potential: PET-MAD)"]}, {"methods": ["quasi-harmonic phonons in a learned potential (potential: PET-OMAD)"]}]}